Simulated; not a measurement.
{"formula": "InP", "space_group": "F-43m", "property": "zero-point shift of the gap", "units": {"zero-point shift of the gap": "meV"}, "notes": ["The starting structure is a measured one from the Crystallography Open Database, with 2 atoms in the primitive cell.", "A method without structure_from relaxed the crystal itself. Its time sums all of its runs on this crystal, with any search of magnetic orders. A method with structure_from starts from that ground state, whose runs its time leaves out, and so does one with relaxed_again_from, which then relaxes the crystal by its own method. Runs on elements and free atoms, which many crystals share, are mostly left out too. Machines differ, so like runs' times can differ severalfold. K-points are counted before symmetry."], "measured": [{"quantity": "zero-point shift of the gap", "value": -54, "conditions": "extrapolated from the gap's measured dependence on temperature, by fitting a semi-empirical model", "source": "quoted by Magerat, thesis, 2025"}], "calculated": {"with the shift by vibrations": [{"method": "r²SCAN's harmonic phonons, and in part a learned potential's expansion of a structure that it relaxed and DFT didn't", "program": "VASP 6.6.1; our DFT code; the learned potential PET-OMAD; the learned potential PET-MAD", "structure_from": "r²SCAN+rVV10", "calculation": "the gap with temperature", "values": {"zero-point shift of the gap": -68.3}, "minus_measured": {"zero-point shift of the gap": -14.3}, "vCPU_hours": 3.6, "longest_run": "VASP, r²SCAN Allen–Heine–Cardona gap renormalisation with its ground state and finite-displacement supercells (54 atoms, 1 k-point, 28×28×28 interpolated q-mesh of the 2-atom cell): 13 min on 16 vCPUs (AMD EPYC)"}]}}